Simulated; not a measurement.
{"formula": "CuF2", "space_group": "P2_1/c", "property": "cell", "units": {"volume": "Å³ per atom", "a": "Å", "b": "Å", "c": "Å", "β": "degrees"}, "notes": ["The measured volume is a single paper's, mostly at room temperature, and other papers' can differ from it by 1 or 2%.", "A calculated cell leaves out zero-point and thermal expansion, unless its method names them.", "The starting structure is a measured one from the Crystallography Open Database, with 6 atoms in the primitive cell.", "The ground states with a U are in r²SCAN+U (U = 3 eV on Cu).", "Each ground state has the lowest of a few collinear magnetic orders, which needn't be the real crystal's.", "The measured cell has been carried to the calculated one's setting, which needn't be its paper's.", "A method without structure_from relaxed the crystal itself. Its time sums all of its runs on this crystal, with any search of magnetic orders. A method with structure_from starts from that ground state, whose runs its time leaves out, and so does one with relaxed_again_from, which then relaxes the crystal by its own method. Runs on elements and free atoms, which many crystals share, are mostly left out too. Machines differ, so like runs' times can differ severalfold. K-points are counted before symmetry."], "measured": [{"quantity": "volume", "value": 11.57, "conditions": "at an unlisted temperature", "source": "Fischer et al., Journal of Physics and Chemistry of Solids 35, 1683, 1974; COD 1533167"}, {"quantity": "a", "value": 3.309, "conditions": "at an unlisted temperature", "source": "Fischer et al., Journal of Physics and Chemistry of Solids 35, 1683, 1974; COD 1533167"}, {"quantity": "b", "value": 4.569, "conditions": "at an unlisted temperature", "source": "Fischer et al., Journal of Physics and Chemistry of Solids 35, 1683, 1974; COD 1533167"}, {"quantity": "c", "value": 5.362, "conditions": "at an unlisted temperature", "source": "Fischer et al., Journal of Physics and Chemistry of Solids 35, 1683, 1974; COD 1533167"}, {"quantity": "β", "value": 121.11, "conditions": "at an unlisted temperature", "source": "Fischer et al., Journal of Physics and Chemistry of Solids 35, 1683, 1974; COD 1533167"}], "calculated": {"learned potentials": [{"method": "MACE-MPA-0 (a learned potential that was trained on PBE), at its own relaxed structure and not DFT's", "program": "UPET 0.3.1; MACE 0.3.16; ASE 3.30", "calculation": "a look by learned potentials", "values": {"volume": 12.26}, "minus_measured": {"volume": 0.69}, "vCPU_hours": 0.32, "longest_run": "The learned potentials MACE-MPA-0, PET-MAD, PET-OMat and PET-OMATPES, relaxation in each (28 atoms): 82 s on 4 vCPUs (AMD EPYC)", "time_is_shared_with": ["PET-OMATPES", "PET-OMat"]}, {"method": "PET-OMat (a learned potential that was trained on PBE), at its own relaxed structure and not DFT's", "program": "UPET 0.3.1; MACE 0.3.16; ASE 3.30", "calculation": "a look by learned potentials", "values": {"volume": 12.09}, "minus_measured": {"volume": 0.52}, "vCPU_hours": 0.32, "longest_run": "The learned potentials MACE-MPA-0, PET-MAD, PET-OMat and PET-OMATPES, relaxation in each (28 atoms): 82 s on 4 vCPUs (AMD EPYC)", "time_is_shared_with": ["PET-OMATPES", "MACE-MPA-0"]}, {"method": "PET-OMATPES (a learned potential that was trained on r²SCAN), at its own relaxed structure and not DFT's", "program": "UPET 0.3.1; MACE 0.3.16; ASE 3.30", "calculation": "a look by learned potentials", "values": {"volume": 11.36}, "minus_measured": {"volume": -0.21}, "vCPU_hours": 0.32, "longest_run": "The learned potentials MACE-MPA-0, PET-MAD, PET-OMat and PET-OMATPES, relaxation in each (28 atoms): 82 s on 4 vCPUs (AMD EPYC)", "time_is_shared_with": ["PET-OMat", "MACE-MPA-0"]}], "the local density approximation": [{"method": "LDA", "program": "our DFT code", "values": {"volume": 10.8, "a": 3.199, "b": 4.501, "c": 5.237, "β": 120.76}, "minus_measured": {"volume": -0.77, "a": -0.11, "b": -0.068, "c": -0.125, "β": -0.35}, "volume_above_measured_percent": -6.6, "magnetic_order": "antiferromagnetic", "vCPU_hours": 2.0, "longest_run": "Our DFT code, LDA relaxation (24 atoms, 144 k-points, spin-polarised, 5 steps): 1.7 min on 16 vCPUs (Intel Xeon)"}], "GGAs": [{"method": "AM05", "program": "VASP 6.6.1", "values": {"volume": 11.81, "a": 3.354, "b": 4.578, "c": 5.304, "β": 119.57}, "minus_measured": {"volume": 0.24, "a": 0.045, "b": 0.009, "c": -0.058, "β": -1.54}, "volume_above_measured_percent": 2.1, "magnetic_order": "antiferromagnetic"}, {"method": "BLYP", "program": "our DFT code", "values": {"volume": 12.92, "a": 3.521, "b": 4.665, "c": 5.391, "β": 118.89}, "minus_measured": {"volume": 1.35, "a": 0.212, "b": 0.096, "c": 0.029, "β": -2.22}, "volume_above_measured_percent": 11.7, "magnetic_order": "antiferromagnetic", "vCPU_hours": 0.47, "longest_run": "Our DFT code, BLYP relaxation (6 atoms, 528 k-points, spin-polarised, 9 steps): 24 s on 16 vCPUs (AMD EPYC)"}, {"method": "PBE", "program": "VASP 6.6.1", "values": {"volume": 12.4, "a": 3.448, "b": 4.614, "c": 5.363, "β": 119.31}, "minus_measured": {"volume": 0.83, "a": 0.139, "b": 0.045, "c": 0.001, "β": -1.8}, "volume_above_measured_percent": 7.2, "magnetic_order": "antiferromagnetic"}, {"method": "PBE", "program": "our DFT code", "values": {"volume": 12.42, "a": 3.455, "b": 4.616, "c": 5.357, "β": 119.28}, "minus_measured": {"volume": 0.85, "a": 0.146, "b": 0.047, "c": -0.005, "β": -1.83}, "volume_above_measured_percent": 7.4, "magnetic_order": "antiferromagnetic", "vCPU_hours": 0.52, "longest_run": "Our DFT code, PBE relaxation (6 atoms, 528 k-points, spin-polarised, 9 steps): 27 s on 16 vCPUs (Intel Xeon)"}, {"method": "PBEsol", "program": "our DFT code", "values": {"volume": 11.53, "a": 3.312, "b": 4.553, "c": 5.294, "β": 119.97}, "minus_measured": {"volume": -0.04, "a": 0.003, "b": -0.016, "c": -0.068, "β": -1.14}, "volume_above_measured_percent": -0.3, "magnetic_order": "antiferromagnetic", "vCPU_hours": 2.1, "longest_run": "Our DFT code, PBEsol relaxation (24 atoms, 144 k-points, spin-polarised, 8 steps): 48 s on 16 vCPUs (AMD EPYC)"}, {"method": "PBEsol", "program": "VASP 6.6.1", "values": {"volume": 11.54, "a": 3.312, "b": 4.554, "c": 5.302, "β": 120.01}, "minus_measured": {"volume": -0.03, "a": 0.003, "b": -0.015, "c": -0.06, "β": -1.1}, "volume_above_measured_percent": -0.2, "magnetic_order": "antiferromagnetic"}, {"method": "revPBE", "program": "our DFT code", "values": {"volume": 13.59, "a": 3.672, "b": 4.662, "c": 5.389, "β": 117.84}, "minus_measured": {"volume": 2.02, "a": 0.363, "b": 0.093, "c": 0.027, "β": -3.27}, "volume_above_measured_percent": 17.5, "magnetic_order": "antiferromagnetic", "vCPU_hours": 0.48, "longest_run": "Our DFT code, revPBE relaxation (6 atoms, 528 k-points, spin-polarised, 9 steps): 18 s on 16 vCPUs (AMD EPYC)"}, {"method": "RPBE", "program": "our DFT code", "values": {"volume": 14.18, "a": 3.792, "b": 4.669, "c": 5.402, "β": 117.2}, "minus_measured": {"volume": 2.61, "a": 0.483, "b": 0.1, "c": 0.04, "β": -3.91}, "volume_above_measured_percent": 22.6, "magnetic_order": "antiferromagnetic", "vCPU_hours": 0.48, "longest_run": "Our DFT code, RPBE relaxation (6 atoms, 528 k-points, spin-polarised, 11 steps): 20 s on 16 vCPUs (Intel Xeon)"}], "GGAs with dispersion forces": [{"method": "BEEF-vdW", "program": "VASP 6.6.1", "values": {"volume": 12.88, "a": 3.523, "b": 4.648, "c": 5.409, "β": 119.25}, "minus_measured": {"volume": 1.31, "a": 0.214, "b": 0.079, "c": 0.047, "β": -1.86}, "volume_above_measured_percent": 11.4, "magnetic_order": "antiferromagnetic"}, {"method": "optB86b-vdW", "program": "VASP 6.6.1", "values": {"volume": 11.76, "a": 3.35, "b": 4.573, "c": 5.339, "β": 120.38}, "minus_measured": {"volume": 0.19, "a": 0.041, "b": 0.004, "c": -0.023, "β": -0.73}, "volume_above_measured_percent": 1.7, "magnetic_order": "antiferromagnetic"}, {"method": "optB88-vdW", "program": "VASP 6.6.1", "values": {"volume": 11.85, "a": 3.363, "b": 4.582, "c": 5.352, "β": 120.42}, "minus_measured": {"volume": 0.28, "a": 0.054, "b": 0.013, "c": -0.01, "β": -0.69}, "volume_above_measured_percent": 2.5, "magnetic_order": "antiferromagnetic"}, {"method": "PBE+D3", "program": "our DFT code", "values": {"volume": 11.97, "a": 3.386, "b": 4.584, "c": 5.346, "β": 120.07}, "minus_measured": {"volume": 0.4, "a": 0.077, "b": 0.015, "c": -0.016, "β": -1.04}, "volume_above_measured_percent": 3.4, "magnetic_order": "antiferromagnetic", "vCPU_hours": 0.53, "longest_run": "Our DFT code, PBE+D3 relaxation (6 atoms, 528 k-points, spin-polarised, 9 steps): 27 s on 16 vCPUs (Intel Xeon)"}, {"method": "rev-vdW-DF2", "program": "VASP 6.6.1", "values": {"volume": 11.85, "a": 3.364, "b": 4.579, "c": 5.342, "β": 120.26}, "minus_measured": {"volume": 0.28, "a": 0.055, "b": 0.01, "c": -0.02, "β": -0.85}, "volume_above_measured_percent": 2.4, "magnetic_order": "antiferromagnetic"}, {"method": "revPBE+D3", "program": "our DFT code", "values": {"volume": 12.18, "a": 3.426, "b": 4.597, "c": 5.373, "β": 120.23}, "minus_measured": {"volume": 0.61, "a": 0.117, "b": 0.028, "c": 0.011, "β": -0.88}, "volume_above_measured_percent": 5.3, "magnetic_order": "antiferromagnetic", "vCPU_hours": 0.41, "longest_run": "Our DFT code, revPBE+D3 single point (12 atoms, 144 k-points, spin-polarised, light settings): 19 s on 4 vCPUs (AMD EPYC)"}, {"method": "rVV10", "program": "VASP 6.6.1", "values": {"volume": 11.98, "a": 3.37, "b": 4.6, "c": 5.379, "β": 120.48}, "minus_measured": {"volume": 0.41, "a": 0.061, "b": 0.031, "c": 0.017, "β": -0.63}, "volume_above_measured_percent": 3.5, "magnetic_order": "antiferromagnetic"}, {"method": "vdW-DF-cx", "program": "VASP 6.6.1", "values": {"volume": 11.68, "a": 3.332, "b": 4.566, "c": 5.329, "β": 120.18}, "minus_measured": {"volume": 0.11, "a": 0.023, "b": -0.003, "c": -0.033, "β": -0.93}, "volume_above_measured_percent": 1.0, "magnetic_order": "antiferromagnetic"}, {"method": "vdW-DF2", "program": "VASP 6.6.1", "values": {"volume": 12.72, "a": 3.467, "b": 4.674, "c": 5.445, "β": 120.1}, "minus_measured": {"volume": 1.15, "a": 0.158, "b": 0.105, "c": 0.083, "β": -1.01}, "volume_above_measured_percent": 10.0, "magnetic_order": "antiferromagnetic"}, {"method": "vdW-DF3-opt2", "program": "VASP 6.6.1", "values": {"volume": 11.73, "a": 3.349, "b": 4.571, "c": 5.332, "β": 120.4}, "minus_measured": {"volume": 0.16, "a": 0.04, "b": 0.002, "c": -0.03, "β": -0.71}, "volume_above_measured_percent": 1.4, "magnetic_order": "antiferromagnetic"}], "meta-GGAs": [{"method": "LAK", "program": "VASP 6.6.1", "values": {"volume": 11.73, "a": 3.357, "b": 4.566, "c": 5.348, "β": 120.88}, "minus_measured": {"volume": 0.16, "a": 0.048, "b": -0.003, "c": -0.014, "β": -0.23}, "volume_above_measured_percent": 1.4, "magnetic_order": "antiferromagnetic"}, {"method": "MS2", "program": "VASP 6.6.1", "values": {"volume": 11.68, "a": 3.369, "b": 4.531, "c": 5.315, "β": 120.23}, "minus_measured": {"volume": 0.11, "a": 0.06, "b": -0.038, "c": -0.047, "β": -0.88}, "volume_above_measured_percent": 1.0, "magnetic_order": "antiferromagnetic"}, {"method": "OFR2", "program": "VASP 6.6.1", "values": {"volume": 11.38, "a": 3.337, "b": 4.502, "c": 5.271, "β": 120.47}, "minus_measured": {"volume": -0.19, "a": 0.028, "b": -0.067, "c": -0.091, "β": -0.64}, "volume_above_measured_percent": -1.7, "magnetic_order": "antiferromagnetic"}, {"method": "revTPSS", "program": "VASP 6.6.1", "values": {"volume": 11.79, "a": 3.362, "b": 4.557, "c": 5.331, "β": 120.01}, "minus_measured": {"volume": 0.22, "a": 0.053, "b": -0.012, "c": -0.031, "β": -1.1}, "volume_above_measured_percent": 1.9, "magnetic_order": "antiferromagnetic"}, {"method": "r²SCAN", "program": "our DFT code", "values": {"volume": 11.48, "a": 3.331, "b": 4.528, "c": 5.303, "β": 120.58}, "minus_measured": {"volume": -0.09, "a": 0.022, "b": -0.041, "c": -0.059, "β": -0.53}, "volume_above_measured_percent": -0.8, "magnetic_order": "antiferromagnetic", "vCPU_hours": 0.62, "longest_run": "Our DFT code, r²SCAN single point with band energies (12 atoms, 294 k-points, bands at 153 k-points, spin-polarised): 26 s on 16 vCPUs (Intel Xeon)"}, {"method": "r²SCAN", "program": "VASP 6.6.1", "values": {"volume": 11.48, "a": 3.326, "b": 4.534, "c": 5.303, "β": 120.56}, "minus_measured": {"volume": -0.09, "a": 0.017, "b": -0.035, "c": -0.059, "β": -0.55}, "volume_above_measured_percent": -0.8, "magnetic_order": "antiferromagnetic"}, {"method": "r²SCAN", "program": "ABINIT 10.8.3", "values": {"volume": 11.54, "a": 3.327, "b": 4.548, "c": 5.317, "β": 120.61}, "minus_measured": {"volume": -0.03, "a": 0.018, "b": -0.021, "c": -0.045, "β": -0.5}, "volume_above_measured_percent": -0.2, "magnetic_order": "antiferromagnetic"}, {"method": "r²SCAN+D3", "program": "our DFT code", "values": {"volume": 11.34, "a": 3.314, "b": 4.513, "c": 5.294, "β": 120.73}, "minus_measured": {"volume": -0.23, "a": 0.005, "b": -0.056, "c": -0.068, "β": -0.38}, "volume_above_measured_percent": -1.9, "magnetic_order": "antiferromagnetic", "vCPU_hours": 0.45, "longest_run": "Our DFT code, r²SCAN+D3 single point with band energies (12 atoms, 294 k-points, bands at 153 k-points, spin-polarised): 18 s on 16 vCPUs (AMD EPYC)"}, {"method": "r²SCAN+D4", "program": "our DFT code", "values": {"volume": 11.37, "a": 3.319, "b": 4.514, "c": 5.295, "β": 120.7}, "minus_measured": {"volume": -0.2, "a": 0.01, "b": -0.055, "c": -0.067, "β": -0.41}, "volume_above_measured_percent": -1.7, "magnetic_order": "antiferromagnetic", "vCPU_hours": 0.53, "longest_run": "Our DFT code, r²SCAN+D4 single point (6 atoms, 528 k-points, spin-polarised): 37 s on 4 vCPUs (Intel Xeon)"}, {"method": "r²SCAN+rVV10", "program": "our DFT code", "values": {"volume": 11.28, "a": 3.311, "b": 4.507, "c": 5.289, "β": 120.91}, "minus_measured": {"volume": -0.29, "a": 0.002, "b": -0.062, "c": -0.073, "β": -0.2}, "volume_above_measured_percent": -2.5, "magnetic_order": "antiferromagnetic", "vCPU_hours": 0.44, "longest_run": "Our DFT code, r²SCAN+rVV10 single point (12 atoms, 294 k-points, spin-polarised): 13 s on 16 vCPUs (Intel Xeon)"}, {"method": "r²SCAN-L", "program": "VASP 6.6.1", "values": {"volume": 11.71, "a": 3.399, "b": 4.52, "c": 5.322, "β": 120.76}, "minus_measured": {"volume": 0.14, "a": 0.09, "b": -0.049, "c": -0.04, "β": -0.35}, "volume_above_measured_percent": 1.2, "magnetic_order": "antiferromagnetic"}, {"method": "SCAN", "program": "VASP 6.6.1", "values": {"volume": 11.36, "a": 3.326, "b": 4.503, "c": 5.294, "β": 120.7}, "minus_measured": {"volume": -0.21, "a": 0.017, "b": -0.066, "c": -0.068, "β": -0.41}, "volume_above_measured_percent": -1.8, "magnetic_order": "antiferromagnetic"}], "functionals with a Hubbard U": [{"method": "r²SCAN+U", "program": "our DFT code", "values": {"volume": 11.42, "a": 3.309, "b": 4.536, "c": 5.331, "β": 121.09}, "minus_measured": {"volume": -0.15, "a": 0.0, "b": -0.033, "c": -0.031, "β": -0.02}, "volume_above_measured_percent": -1.3, "magnetic_order": "antiferromagnetic", "vCPU_hours": 0.62, "longest_run": "Our DFT code, r²SCAN+U relaxation (6 atoms, 126 k-points, spin-polarised, 10 steps): 24 s on 4 vCPUs (Intel Xeon)"}], "hybrid functionals": [{"method": "B3LYP", "program": "our DFT code", "values": {"volume": 12.16, "a": 3.416, "b": 4.6, "c": 5.357, "β": 119.91}, "minus_measured": {"volume": 0.59, "a": 0.107, "b": 0.031, "c": -0.005, "β": -1.2}, "volume_above_measured_percent": 5.1, "magnetic_order": "antiferromagnetic", "vCPU_hours": 2.1, "longest_run": "Our DFT code, B3LYP relaxation (12 atoms, 48 k-points, spin-polarised, 9 steps): 95 s on 16 vCPUs (AMD EPYC)"}, {"method": "HSE06", "program": "our DFT code", "values": {"volume": 11.83, "a": 3.374, "b": 4.572, "c": 5.334, "β": 120.39}, "minus_measured": {"volume": 0.26, "a": 0.065, "b": 0.003, "c": -0.028, "β": -0.72}, "volume_above_measured_percent": 2.3, "magnetic_order": "antiferromagnetic", "vCPU_hours": 1.9, "longest_run": "Our DFT code, HSE06 single point (12 atoms, 48 k-points, spin-polarised): 82 s on 16 vCPUs (AMD EPYC)"}, {"method": "HSE06+D3", "program": "our DFT code", "values": {"volume": 11.47, "a": 3.332, "b": 4.53, "c": 5.315, "β": 120.9}, "minus_measured": {"volume": -0.1, "a": 0.023, "b": -0.039, "c": -0.047, "β": -0.21}, "volume_above_measured_percent": -0.8, "magnetic_order": "antiferromagnetic", "vCPU_hours": 1.7, "longest_run": "Our DFT code, HSE06+D3 single point (12 atoms, 48 k-points, spin-polarised): 78 s on 16 vCPUs (Intel Xeon)"}, {"method": "HSEsol", "program": "our DFT code", "values": {"volume": 11.27, "a": 3.303, "b": 4.507, "c": 5.281, "β": 120.64}, "minus_measured": {"volume": -0.3, "a": -0.006, "b": -0.062, "c": -0.081, "β": -0.47}, "volume_above_measured_percent": -2.6, "magnetic_order": "antiferromagnetic", "vCPU_hours": 6.4, "longest_run": "Our DFT code, HSEsol relaxation (12 atoms, 48 k-points, spin-polarised, 8 steps): 14 min on 16 vCPUs (Intel Xeon)"}, {"method": "PBE0", "program": "our DFT code", "values": {"volume": 11.79, "a": 3.366, "b": 4.568, "c": 5.334, "β": 120.44}, "minus_measured": {"volume": 0.22, "a": 0.057, "b": -0.001, "c": -0.028, "β": -0.67}, "volume_above_measured_percent": 1.9, "magnetic_order": "antiferromagnetic", "vCPU_hours": 2.4, "longest_run": "Our DFT code, PBE0 single point (12 atoms, 48 k-points, spin-polarised): 1.7 min on 16 vCPUs (AMD EPYC)"}, {"method": "r²SCAN0", "program": "our DFT code", "values": {"volume": 11.26, "a": 3.29, "b": 4.523, "c": 5.314, "β": 121.29}, "minus_measured": {"volume": -0.31, "a": -0.019, "b": -0.046, "c": -0.048, "β": 0.18}, "volume_above_measured_percent": -2.7, "magnetic_order": "antiferromagnetic", "vCPU_hours": 2.2, "longest_run": "Our DFT code, r²SCAN0 single point (12 atoms, 48 k-points, spin-polarised): 93 s on 16 vCPUs (AMD EPYC)"}, {"method": "r²SCANh", "program": "our DFT code", "values": {"volume": 11.39, "a": 3.32, "b": 4.522, "c": 5.304, "β": 120.88}, "minus_measured": {"volume": -0.18, "a": 0.011, "b": -0.047, "c": -0.058, "β": -0.23}, "volume_above_measured_percent": -1.6, "magnetic_order": "antiferromagnetic", "vCPU_hours": 1.9, "longest_run": "Our DFT code, r²SCANh single point (12 atoms, 48 k-points, spin-polarised): 97 s on 16 vCPUs (Intel Xeon)"}]}}